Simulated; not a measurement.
{"formula": "ErSi", "space_group": "Cmcm", "property": "cell", "units": {"volume": "Å³ per atom", "a": "Å", "b": "Å", "c": "Å"}, "notes": ["The measured volume is a single paper's, mostly at room temperature, and other papers' can differ from it by 1 or 2%.", "A calculated cell leaves out zero-point and thermal expansion, unless its method names them.", "The starting structure is a measured one from the Crystallography Open Database, with 4 atoms in the primitive cell.", "Our PAW files hold the 4f electrons of Er in the core, as those of a trivalent ion, so its 4f moments and levels are left out unless a method treats that shell by name.", "A method without structure_from relaxed the crystal itself. Its time sums all of its runs on this crystal, with any search of magnetic orders. A method with structure_from starts from that ground state, whose runs its time leaves out, and so does one with relaxed_again_from, which then relaxes the crystal by its own method. Runs on elements and free atoms, which many crystals share, are mostly left out too. Machines differ, so like runs' times can differ severalfold. K-points are counted before symmetry."], "measured": [{"quantity": "volume", "value": 20.52, "conditions": "at an unlisted temperature", "source": "Thuéry et al., Journal of Magnetism and Magnetic Materials 109, 197, 1992; COD 1528129"}, {"quantity": "a", "value": 4.195, "conditions": "at an unlisted temperature", "source": "Thuéry et al., Journal of Magnetism and Magnetic Materials 109, 197, 1992; COD 1528129"}, {"quantity": "b", "value": 10.353, "conditions": "at an unlisted temperature", "source": "Thuéry et al., Journal of Magnetism and Magnetic Materials 109, 197, 1992; COD 1528129"}, {"quantity": "c", "value": 3.779, "conditions": "at an unlisted temperature", "source": "Thuéry et al., Journal of Magnetism and Magnetic Materials 109, 197, 1992; COD 1528129"}], "calculated": {"learned potentials": [{"method": "MACE-MPA-0 (a learned potential that was trained on PBE), at its own relaxed structure and not DFT's", "program": "UPET 0.3.1; MACE 0.3.16; ASE 3.30", "calculation": "a look by learned potentials", "values": {"volume": 21.17}, "minus_measured": {"volume": 0.65}, "vCPU_hours": 0.3, "longest_run": "The learned potentials MACE-MPA-0 and PET-OMat, relaxation in each (36 atoms): 45 s on 4 vCPUs (AMD EPYC)", "time_is_shared_with": ["PET-OMat"]}, {"method": "PET-OMat (a learned potential that was trained on PBE), at its own relaxed structure and not DFT's", "program": "UPET 0.3.1; MACE 0.3.16; ASE 3.30", "calculation": "a look by learned potentials", "values": {"volume": 21.03}, "minus_measured": {"volume": 0.51}, "vCPU_hours": 0.3, "longest_run": "The learned potentials MACE-MPA-0 and PET-OMat, relaxation in each (36 atoms): 45 s on 4 vCPUs (AMD EPYC)", "time_is_shared_with": ["MACE-MPA-0"]}], "the local density approximation": [{"method": "LDA", "program": "our DFT code", "values": {"volume": 19.77, "a": 4.141, "b": 10.223, "c": 3.735}, "minus_measured": {"volume": -0.75, "a": -0.054, "b": -0.13, "c": -0.044}, "volume_above_measured_percent": -3.6, "vCPU_hours": 0.25, "longest_run": "Our DFT code, LDA relaxation (4 atoms, 480 k-points, 5 steps): 55 s on 4 vCPUs (Intel Xeon)"}], "GGAs": [{"method": "AM05", "program": "VASP 6.6.1", "values": {"volume": 20.28, "a": 4.175, "b": 10.325, "c": 3.763}, "minus_measured": {"volume": -0.24, "a": -0.02, "b": -0.028, "c": -0.016}, "volume_above_measured_percent": -1.1}, {"method": "BLYP", "program": "our DFT code", "values": {"volume": 21.85, "a": 4.292, "b": 10.559, "c": 3.857}, "minus_measured": {"volume": 1.33, "a": 0.097, "b": 0.206, "c": 0.078}, "volume_above_measured_percent": 6.5, "vCPU_hours": 0.28, "longest_run": "Our DFT code, BLYP relaxation (4 atoms, 2,496 k-points, 6 steps): 48 s on 16 vCPUs (Intel Xeon)"}, {"method": "PBE", "program": "VASP 6.6.1", "values": {"volume": 20.99, "a": 4.23, "b": 10.439, "c": 3.803}, "minus_measured": {"volume": 0.47, "a": 0.035, "b": 0.086, "c": 0.024}, "volume_above_measured_percent": 2.3}, {"method": "PBE", "program": "our DFT code", "values": {"volume": 20.99, "a": 4.231, "b": 10.436, "c": 3.803}, "minus_measured": {"volume": 0.47, "a": 0.036, "b": 0.083, "c": 0.024}, "volume_above_measured_percent": 2.3, "vCPU_hours": 0.11, "longest_run": "Our DFT code, PBE single point with band energies (4 atoms, 576 k-points, bands at 415 k-points): 35 s on 4 vCPUs (Intel Xeon)"}, {"method": "PBEsol", "program": "our DFT code", "values": {"volume": 20.31, "a": 4.178, "b": 10.324, "c": 3.767}, "minus_measured": {"volume": -0.21, "a": -0.017, "b": -0.029, "c": -0.012}, "volume_above_measured_percent": -1.0, "vCPU_hours": 0.12, "longest_run": "Our DFT code, PBEsol relaxation (4 atoms, 2,688 k-points, 5 steps): 17 s on 16 vCPUs (AMD EPYC)"}, {"method": "PBEsol", "program": "VASP 6.6.1", "values": {"volume": 20.33, "a": 4.18, "b": 10.328, "c": 3.767}, "minus_measured": {"volume": -0.19, "a": -0.015, "b": -0.025, "c": -0.012}, "volume_above_measured_percent": -0.9}, {"method": "revPBE", "program": "our DFT code", "values": {"volume": 21.36, "a": 4.256, "b": 10.499, "c": 3.823}, "minus_measured": {"volume": 0.84, "a": 0.061, "b": 0.146, "c": 0.044}, "volume_above_measured_percent": 4.1, "vCPU_hours": 0.16, "longest_run": "Our DFT code, revPBE single point with band energies (4 atoms, 480 k-points, bands at 401 k-points): 27 s on 4 vCPUs (Intel Xeon)"}, {"method": "RPBE", "program": "our DFT code", "values": {"volume": 21.49, "a": 4.266, "b": 10.522, "c": 3.831}, "minus_measured": {"volume": 0.97, "a": 0.071, "b": 0.169, "c": 0.052}, "volume_above_measured_percent": 4.8, "vCPU_hours": 0.5, "longest_run": "Our DFT code, RPBE relaxation (4 atoms, 448 k-points, 9 steps): 90 s on 4 vCPUs (Intel Xeon)"}], "GGAs with dispersion forces": [{"method": "BEEF-vdW", "program": "VASP 6.6.1", "values": {"volume": 20.85, "a": 4.223, "b": 10.414, "c": 3.792}, "minus_measured": {"volume": 0.33, "a": 0.028, "b": 0.061, "c": 0.013}, "volume_above_measured_percent": 1.6}, {"method": "optB86b-vdW", "program": "VASP 6.6.1", "values": {"volume": 20.68, "a": 4.207, "b": 10.382, "c": 3.787}, "minus_measured": {"volume": 0.16, "a": 0.012, "b": 0.029, "c": 0.008}, "volume_above_measured_percent": 0.8}, {"method": "optB88-vdW", "program": "VASP 6.6.1", "values": {"volume": 20.95, "a": 4.228, "b": 10.42, "c": 3.803}, "minus_measured": {"volume": 0.43, "a": 0.033, "b": 0.067, "c": 0.024}, "volume_above_measured_percent": 2.1}, {"method": "PBE+D3", "program": "our DFT code", "values": {"volume": 20.32, "a": 4.184, "b": 10.324, "c": 3.762}, "minus_measured": {"volume": -0.2, "a": -0.011, "b": -0.029, "c": -0.017}, "volume_above_measured_percent": -1.0, "vCPU_hours": 0.1, "longest_run": "Our DFT code, PBE+D3 relaxation (4 atoms, 2,688 k-points, 4 steps): 13 s on 16 vCPUs (Intel Xeon)"}, {"method": "rev-vdW-DF2", "program": "VASP 6.6.1", "values": {"volume": 20.68, "a": 4.208, "b": 10.383, "c": 3.788}, "minus_measured": {"volume": 0.16, "a": 0.013, "b": 0.03, "c": 0.009}, "volume_above_measured_percent": 0.8}, {"method": "revPBE+D3", "program": "our DFT code", "values": {"volume": 20.1, "a": 4.171, "b": 10.291, "c": 3.747}, "minus_measured": {"volume": -0.42, "a": -0.024, "b": -0.062, "c": -0.032}, "volume_above_measured_percent": -2.0, "vCPU_hours": 0.21, "longest_run": "Our DFT code, revPBE+D3 relaxation (4 atoms, 448 k-points, 8 steps): 78 s on 4 vCPUs (Intel Xeon)"}, {"method": "rVV10", "program": "VASP 6.6.1", "values": {"volume": 21.2, "a": 4.248, "b": 10.465, "c": 3.814}, "minus_measured": {"volume": 0.68, "a": 0.053, "b": 0.112, "c": 0.035}, "volume_above_measured_percent": 3.3}, {"method": "vdW-DF-cx", "program": "VASP 6.6.1", "values": {"volume": 20.5, "a": 4.193, "b": 10.354, "c": 3.777}, "minus_measured": {"volume": -0.02, "a": -0.002, "b": 0.001, "c": -0.002}, "volume_above_measured_percent": -0.1}, {"method": "vdW-DF2", "program": "VASP 6.6.1", "values": {"volume": 22.1, "a": 4.308, "b": 10.599, "c": 3.872}, "minus_measured": {"volume": 1.58, "a": 0.113, "b": 0.246, "c": 0.093}, "volume_above_measured_percent": 7.7}, {"method": "vdW-DF3-opt2", "program": "VASP 6.6.1", "values": {"volume": 20.6, "a": 4.201, "b": 10.368, "c": 3.783}, "minus_measured": {"volume": 0.08, "a": 0.006, "b": 0.015, "c": 0.004}, "volume_above_measured_percent": 0.4}], "meta-GGAs": [{"method": "LAK", "program": "VASP 6.6.1", "values": {"volume": 21.12, "a": 4.25, "b": 10.456, "c": 3.803}, "minus_measured": {"volume": 0.6, "a": 0.055, "b": 0.103, "c": 0.024}, "volume_above_measured_percent": 3.0}, {"method": "MS2", "program": "VASP 6.6.1", "values": {"volume": 20.39, "a": 4.204, "b": 10.322, "c": 3.759}, "minus_measured": {"volume": -0.13, "a": 0.009, "b": -0.031, "c": -0.02}, "volume_above_measured_percent": -0.6}, {"method": "OFR2", "program": "VASP 6.6.1", "values": {"volume": 20.53, "a": 4.194, "b": 10.355, "c": 3.782}, "minus_measured": {"volume": 0.01, "a": -0.001, "b": 0.002, "c": 0.003}, "volume_above_measured_percent": 0.1}, {"method": "revTPSS", "program": "VASP 6.6.1", "values": {"volume": 20.43, "a": 4.185, "b": 10.35, "c": 3.774}, "minus_measured": {"volume": -0.09, "a": -0.01, "b": -0.003, "c": -0.005}, "volume_above_measured_percent": -0.4}, {"method": "r²SCAN", "program": "our DFT code", "values": {"volume": 20.83, "a": 4.221, "b": 10.402, "c": 3.795}, "minus_measured": {"volume": 0.31, "a": 0.026, "b": 0.049, "c": 0.016}, "volume_above_measured_percent": 1.5, "vCPU_hours": 0.21, "longest_run": "Our DFT code, r²SCAN relaxation (4 atoms, 2,600 k-points, 5 steps): 15 s on 16 vCPUs (Intel Xeon)"}, {"method": "r²SCAN", "program": "VASP 6.6.1", "values": {"volume": 20.82, "a": 4.22, "b": 10.403, "c": 3.794}, "minus_measured": {"volume": 0.3, "a": 0.025, "b": 0.05, "c": 0.015}, "volume_above_measured_percent": 1.5}, {"method": "r²SCAN+D3", "program": "our DFT code", "values": {"volume": 20.53, "a": 4.199, "b": 10.352, "c": 3.778}, "minus_measured": {"volume": 0.01, "a": 0.004, "b": -0.001, "c": -0.001}, "volume_above_measured_percent": 0.0, "vCPU_hours": 0.21, "longest_run": "Our DFT code, r²SCAN+D3 single point (4 atoms, 400 k-points, spin-polarised, light settings): 29 s on 4 vCPUs (Intel Xeon)"}, {"method": "r²SCAN+D4", "program": "our DFT code", "values": {"volume": 20.67, "a": 4.209, "b": 10.375, "c": 3.787}, "minus_measured": {"volume": 0.15, "a": 0.014, "b": 0.022, "c": 0.008}, "volume_above_measured_percent": 0.7, "vCPU_hours": 0.11, "longest_run": "Our DFT code, r²SCAN+D4 single point (4 atoms, 120 k-points, spin-polarised): 16 s on 4 vCPUs (Intel Xeon)"}, {"method": "r²SCAN+rVV10", "program": "our DFT code", "values": {"volume": 20.65, "a": 4.207, "b": 10.372, "c": 3.786}, "minus_measured": {"volume": 0.13, "a": 0.012, "b": 0.019, "c": 0.007}, "volume_above_measured_percent": 0.7, "vCPU_hours": 0.13, "longest_run": "Our DFT code, r²SCAN+rVV10 single point (4 atoms, 400 k-points, spin-polarised, light settings): 21 s on 4 vCPUs (Intel Xeon)"}, {"method": "SCAN", "program": "VASP 6.6.1", "values": {"volume": 20.51, "a": 4.203, "b": 10.35, "c": 3.772}, "minus_measured": {"volume": -0.01, "a": 0.008, "b": -0.003, "c": -0.007}, "volume_above_measured_percent": 0.0}], "hybrid functionals": [{"method": "B3LYP", "program": "our DFT code", "values": {"volume": 21.36, "a": 4.268, "b": 10.5, "c": 3.813}, "minus_measured": {"volume": 0.84, "a": 0.073, "b": 0.147, "c": 0.034}, "volume_above_measured_percent": 4.1, "vCPU_hours": 1.1, "longest_run": "Our DFT code, B3LYP relaxation (4 atoms, 256 k-points, 5 steps): 3.3 min on 16 vCPUs (Intel Xeon)"}, {"method": "HSE06", "program": "our DFT code", "values": {"volume": 20.78, "a": 4.224, "b": 10.416, "c": 3.778}, "minus_measured": {"volume": 0.26, "a": 0.029, "b": 0.063, "c": -0.001}, "volume_above_measured_percent": 1.3, "vCPU_hours": 0.93, "longest_run": "Our DFT code, HSE06 relaxation (4 atoms, 256 k-points, 5 steps): 2.6 min on 16 vCPUs (Intel Xeon)"}, {"method": "HSE06+D3", "program": "our DFT code", "values": {"volume": 19.85, "a": 4.161, "b": 10.257, "c": 3.722}, "minus_measured": {"volume": -0.67, "a": -0.034, "b": -0.096, "c": -0.057}, "volume_above_measured_percent": -3.2, "vCPU_hours": 0.85, "longest_run": "Our DFT code, HSE06+D3 relaxation (4 atoms, 256 k-points, 7 steps): 2.6 min on 16 vCPUs (AMD EPYC)"}, {"method": "HSEsol", "program": "our DFT code", "values": {"volume": 20.29, "a": 4.188, "b": 10.334, "c": 3.75}, "minus_measured": {"volume": -0.23, "a": -0.007, "b": -0.019, "c": -0.029}, "volume_above_measured_percent": -1.1, "vCPU_hours": 1.5, "longest_run": "Our DFT code, HSEsol relaxation (4 atoms, 256 k-points, 6 steps): 4.7 min on 16 vCPUs (Intel Xeon)"}, {"method": "PBE0", "program": "our DFT code", "values": {"volume": 20.71, "a": 4.221, "b": 10.404, "c": 3.774}, "minus_measured": {"volume": 0.19, "a": 0.026, "b": 0.051, "c": -0.005}, "volume_above_measured_percent": 1.0, "vCPU_hours": 1.0, "longest_run": "Our DFT code, PBE0 relaxation (4 atoms, 256 k-points, 6 steps): 2.9 min on 16 vCPUs (AMD EPYC)"}, {"method": "r²SCAN0", "program": "our DFT code", "values": {"volume": 20.65, "a": 4.214, "b": 10.392, "c": 3.772}, "minus_measured": {"volume": 0.13, "a": 0.019, "b": 0.039, "c": -0.007}, "volume_above_measured_percent": 0.6, "vCPU_hours": 3.3, "longest_run": "Our DFT code, r²SCAN0 relaxation (4 atoms, 256 k-points, 6 steps): 11 min on 16 vCPUs (Intel Xeon)"}, {"method": "r²SCANh", "program": "our DFT code", "values": {"volume": 20.73, "a": 4.218, "b": 10.404, "c": 3.779}, "minus_measured": {"volume": 0.21, "a": 0.023, "b": 0.051, "c": 0.0}, "volume_above_measured_percent": 1.1, "vCPU_hours": 1.2, "longest_run": "Our DFT code, r²SCANh relaxation (4 atoms, 256 k-points, 5 steps): 3.8 min on 16 vCPUs (AMD EPYC)"}]}, "without_a_value": [{"methods": ["HSE06 in VASP"], "why": "Our set-up doesn't run it."}, {"methods": ["r²SCAN in ABINIT"], "why": "Our set-up doesn't run it."}, {"methods": ["r²SCAN-L in VASP"], "why": "Our set-up doesn't run it."}]}